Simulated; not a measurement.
{"formula": "Cs2W3O9(TeO3)", "space_group": "P6_3", "property": "cell", "units": {"volume": "Å³ per atom", "a": "Å", "c": "Å"}, "notes": ["The measured volume is a single paper's, mostly at room temperature, and other papers' can differ from it by 1 or 2%.", "A calculated cell leaves out zero-point and thermal expansion, unless its method names them.", "The starting structure is a measured one from the Crystallography Open Database, with 36 atoms in the primitive cell.", "The ground states with a U are in PBE+U (U = 6.2 eV on W).", "A method without structure_from relaxed the crystal itself. Its time sums all of its runs on this crystal, with any search of magnetic orders. A method with structure_from starts from that ground state, whose runs its time leaves out, and so does one with relaxed_again_from, which then relaxes the crystal by its own method. Runs on elements and free atoms, which many crystals share, are mostly left out too. Machines differ, so like runs' times can differ severalfold. K-points are counted before symmetry."], "measured": [{"quantity": "volume", "value": 16.03, "conditions": "at an unlisted temperature", "source": "Zhao et al., Crystal Growth & Design, 2015; COD 4513481"}, {"quantity": "a", "value": 7.328, "conditions": "at an unlisted temperature", "source": "Zhao et al., Crystal Growth & Design, 2015; COD 4513481"}, {"quantity": "c", "value": 12.408, "conditions": "at an unlisted temperature", "source": "Zhao et al., Crystal Growth & Design, 2015; COD 4513481"}], "calculated": {"the local density approximation": [{"method": "LDA", "program": "our DFT code", "values": {"volume": 15.22, "a": 7.282, "c": 11.936}, "minus_measured": {"volume": -0.81, "a": -0.046, "c": -0.472}, "volume_above_measured_percent": -5.0, "vCPU_hours": 0.58, "longest_run": "Our DFT code, LDA single point (36 atoms, 32 k-points, spin-polarised): 63 s on 4 vCPUs (Intel Xeon)"}], "GGAs": [{"method": "AM05", "program": "VASP 6.6.1", "values": {"volume": 16.47, "a": 7.349, "c": 12.679}, "minus_measured": {"volume": 0.44, "a": 0.021, "c": 0.271}, "volume_above_measured_percent": 2.8}, {"method": "BLYP", "program": "our DFT code", "values": {"volume": 17.88, "a": 7.477, "c": 13.293}, "minus_measured": {"volume": 1.85, "a": 0.149, "c": 0.885}, "volume_above_measured_percent": 11.5, "vCPU_hours": 0.43, "longest_run": "Our DFT code, BLYP single point (36 atoms, 18 k-points, spin-polarised): 93 s on 4 vCPUs (Intel Xeon)"}, {"method": "PBE", "program": "our DFT code", "values": {"volume": 17.06, "a": 7.409, "c": 12.92}, "minus_measured": {"volume": 1.03, "a": 0.081, "c": 0.512}, "volume_above_measured_percent": 6.4, "vCPU_hours": 0.28, "longest_run": "Our DFT code, PBE single point (36 atoms, 18 k-points, spin-polarised): 51 s on 4 vCPUs (AMD EPYC)"}, {"method": "PBEsol", "program": "our DFT code", "values": {"volume": 16.0, "a": 7.338, "c": 12.352}, "minus_measured": {"volume": -0.03, "a": 0.01, "c": -0.056}, "volume_above_measured_percent": -0.2, "vCPU_hours": 0.55, "longest_run": "Our DFT code, PBEsol relaxation (36 atoms, 18 k-points, 8 steps): 1.9 min on 4 vCPUs (Intel Xeon)"}, {"method": "revPBE", "program": "our DFT code", "values": {"volume": 18.05, "a": 7.452, "c": 13.513}, "minus_measured": {"volume": 2.02, "a": 0.124, "c": 1.105}, "volume_above_measured_percent": 12.6, "vCPU_hours": 0.59, "longest_run": "Our DFT code, revPBE single point with band energies (36 atoms, 18 k-points, bands at 31 k-points): 57 s on 16 vCPUs (Intel Xeon)"}, {"method": "RPBE", "program": "our DFT code", "caution": "Some of these results are doubtful; see the notes after them.", "values": {"volume": 18.35, "a": 7.467, "c": 13.681}, "minus_measured": {"volume": 2.32, "a": 0.139, "c": 1.273}, "volume_above_measured_percent": 14.5, "vCPU_hours": 0.41, "longest_run": "Our DFT code, RPBE single point (36 atoms, 75 k-points): 83 s on 4 vCPUs (Intel Xeon)", "notes_on_the_results": {"notes": ["Its relaxation moved far from the starting structure, so its bonding may differ from the real crystal's."]}}], "GGAs with dispersion forces": [{"method": "BEEF-vdW", "program": "VASP 6.6.1", "values": {"volume": 17.36, "a": 7.434, "c": 13.055}, "minus_measured": {"volume": 1.33, "a": 0.106, "c": 0.647}, "volume_above_measured_percent": 8.3}, {"method": "optB86b-vdW", "program": "VASP 6.6.1", "values": {"volume": 16.1, "a": 7.366, "c": 12.336}, "minus_measured": {"volume": 0.07, "a": 0.038, "c": -0.072}, "volume_above_measured_percent": 0.4}, {"method": "optB88-vdW", "program": "VASP 6.6.1", "values": {"volume": 16.26, "a": 7.383, "c": 12.4}, "minus_measured": {"volume": 0.23, "a": 0.055, "c": -0.008}, "volume_above_measured_percent": 1.4}, {"method": "PBE+D3", "program": "our DFT code", "values": {"volume": 16.4, "a": 7.382, "c": 12.507}, "minus_measured": {"volume": 0.37, "a": 0.054, "c": 0.099}, "volume_above_measured_percent": 2.3, "vCPU_hours": 0.38, "longest_run": "Our DFT code, PBE+D3 single point (36 atoms, 18 k-points, spin-polarised): 92 s on 4 vCPUs (Intel Xeon)"}, {"method": "rev-vdW-DF2", "program": "VASP 6.6.1", "values": {"volume": 16.17, "a": 7.372, "c": 12.366}, "minus_measured": {"volume": 0.14, "a": 0.044, "c": -0.042}, "volume_above_measured_percent": 0.8}, {"method": "revPBE+D3", "program": "our DFT code", "values": {"volume": 16.62, "a": 7.4, "c": 12.614}, "minus_measured": {"volume": 0.59, "a": 0.072, "c": 0.206}, "volume_above_measured_percent": 3.7, "vCPU_hours": 0.3, "longest_run": "Our DFT code, revPBE+D3 single point (36 atoms, 18 k-points, spin-polarised): 62 s on 4 vCPUs (Intel Xeon)"}, {"method": "rVV10", "program": "VASP 6.6.1", "values": {"volume": 16.44, "a": 7.424, "c": 12.399}, "minus_measured": {"volume": 0.41, "a": 0.096, "c": -0.009}, "volume_above_measured_percent": 2.6}, {"method": "vdW-DF-cx", "program": "VASP 6.6.1", "values": {"volume": 16.0, "a": 7.352, "c": 12.303}, "minus_measured": {"volume": -0.03, "a": 0.024, "c": -0.105}, "volume_above_measured_percent": -0.2}, {"method": "vdW-DF2", "program": "VASP 6.6.1", "values": {"volume": 17.4, "a": 7.505, "c": 12.847}, "minus_measured": {"volume": 1.37, "a": 0.177, "c": 0.439}, "volume_above_measured_percent": 8.6}, {"method": "vdW-DF3-opt2", "program": "VASP 6.6.1", "values": {"volume": 16.03, "a": 7.362, "c": 12.294}, "minus_measured": {"volume": 0.0, "a": 0.034, "c": -0.114}, "volume_above_measured_percent": 0.0}], "meta-GGAs": [{"method": "LAK", "program": "VASP 6.6.1", "values": {"volume": 16.51, "a": 7.374, "c": 12.619}, "minus_measured": {"volume": 0.48, "a": 0.046, "c": 0.211}, "volume_above_measured_percent": 3.0}, {"method": "MS2", "program": "VASP 6.6.1", "values": {"volume": 16.24, "a": 7.329, "c": 12.568}, "minus_measured": {"volume": 0.21, "a": 0.001, "c": 0.16}, "volume_above_measured_percent": 1.3}, {"method": "revTPSS", "program": "VASP 6.6.1", "values": {"volume": 16.45, "a": 7.376, "c": 12.568}, "minus_measured": {"volume": 0.42, "a": 0.048, "c": 0.16}, "volume_above_measured_percent": 2.6}, {"method": "r²SCAN", "program": "our DFT code", "values": {"volume": 16.26, "a": 7.339, "c": 12.552}, "minus_measured": {"volume": 0.23, "a": 0.011, "c": 0.144}, "volume_above_measured_percent": 1.5, "vCPU_hours": 0.51, "longest_run": "Our DFT code, r²SCAN single point (36 atoms, 18 k-points, spin-polarised): 1.8 min on 4 vCPUs (Intel Xeon)"}, {"method": "r²SCAN", "program": "VASP 6.6.1", "values": {"volume": 16.26, "a": 7.337, "c": 12.553}, "minus_measured": {"volume": 0.23, "a": 0.009, "c": 0.145}, "volume_above_measured_percent": 1.4}, {"method": "r²SCAN+D3", "program": "our DFT code", "values": {"volume": 15.99, "a": 7.326, "c": 12.383}, "minus_measured": {"volume": -0.04, "a": -0.002, "c": -0.025}, "volume_above_measured_percent": -0.3, "vCPU_hours": 0.55, "longest_run": "Our DFT code, r²SCAN+D3 single point (36 atoms, 18 k-points, spin-polarised): 1.8 min on 4 vCPUs (Intel Xeon)"}, {"method": "r²SCAN+D4", "program": "our DFT code", "values": {"volume": 16.05, "a": 7.329, "c": 12.423}, "minus_measured": {"volume": 0.02, "a": 0.001, "c": 0.015}, "volume_above_measured_percent": 0.1, "vCPU_hours": 0.38, "longest_run": "Our DFT code, r²SCAN+D4 single point (36 atoms, 18 k-points, spin-polarised): 60 s on 4 vCPUs (AMD EPYC)"}, {"method": "r²SCAN+rVV10", "program": "our DFT code", "values": {"volume": 15.84, "a": 7.319, "c": 12.295}, "minus_measured": {"volume": -0.19, "a": -0.009, "c": -0.113}, "volume_above_measured_percent": -1.2, "vCPU_hours": 0.68, "longest_run": "Our DFT code, r²SCAN+rVV10 single point with band energies (36 atoms, 32 k-points, bands at 22 k-points): 59 s on 16 vCPUs (Intel Xeon)"}, {"method": "SCAN", "program": "VASP 6.6.1", "values": {"volume": 16.12, "a": 7.325, "c": 12.487}, "minus_measured": {"volume": 0.09, "a": -0.003, "c": 0.079}, "volume_above_measured_percent": 0.5}], "functionals with a Hubbard U": [{"method": "PBE+U", "program": "our DFT code", "values": {"volume": 17.08, "a": 7.392, "c": 12.997}, "minus_measured": {"volume": 1.05, "a": 0.064, "c": 0.589}, "volume_above_measured_percent": 6.6, "vCPU_hours": 0.54, "longest_run": "Our DFT code, PBE+U single point (36 atoms, 18 k-points, spin-polarised): 62 s on 4 vCPUs (Intel Xeon)"}], "hybrid functionals": [{"method": "B3LYP", "program": "our DFT code", "values": {"volume": 17.17, "a": 7.392, "c": 13.063}, "minus_measured": {"volume": 1.14, "a": 0.064, "c": 0.655}, "volume_above_measured_percent": 7.1, "vCPU_hours": 1.7, "longest_run": "Our DFT code, B3LYP relaxation (36 atoms, 18 k-points, 7 steps): 2.5 min on 16 vCPUs (AMD EPYC)"}, {"method": "HSE06", "program": "our DFT code", "values": {"volume": 16.51, "a": 7.324, "c": 12.792}, "minus_measured": {"volume": 0.48, "a": -0.004, "c": 0.384}, "volume_above_measured_percent": 3.0, "vCPU_hours": 2.4, "longest_run": "Our DFT code, HSE06 single point with band energies (36 atoms, 18 k-points, bands at 1 k-point): 3.3 min on 16 vCPUs (Intel Xeon)"}, {"method": "HSE06+D3", "program": "our DFT code", "values": {"volume": 15.72, "a": 7.292, "c": 12.287}, "minus_measured": {"volume": -0.31, "a": -0.036, "c": -0.121}, "volume_above_measured_percent": -2.0, "vCPU_hours": 1.5, "longest_run": "Our DFT code, HSE06+D3 relaxation (36 atoms, 18 k-points, 8 steps): 2.1 min on 16 vCPUs (AMD EPYC)"}, {"method": "HSEsol", "program": "our DFT code", "values": {"volume": 15.78, "a": 7.279, "c": 12.376}, "minus_measured": {"volume": -0.25, "a": -0.049, "c": -0.032}, "volume_above_measured_percent": -1.6, "vCPU_hours": 8.3, "longest_run": "Our DFT code, HSEsol relaxation (36 atoms, 18 k-points, 9 steps): 25 min on 16 vCPUs (AMD EPYC)"}, {"method": "PBE0", "program": "our DFT code", "values": {"volume": 16.48, "a": 7.325, "c": 12.768}, "minus_measured": {"volume": 0.45, "a": -0.003, "c": 0.36}, "volume_above_measured_percent": 2.8, "vCPU_hours": 2.2, "longest_run": "Our DFT code, PBE0 relaxation (36 atoms, 18 k-points, 8 steps): 4.6 min on 16 vCPUs (Intel Xeon)"}, {"method": "r²SCAN0", "program": "our DFT code", "values": {"volume": 16.01, "a": 7.29, "c": 12.524}, "minus_measured": {"volume": -0.02, "a": -0.038, "c": 0.116}, "volume_above_measured_percent": -0.1, "vCPU_hours": 1.8, "longest_run": "Our DFT code, r²SCAN0 relaxation (36 atoms, 18 k-points, 8 steps): 2.7 min on 16 vCPUs (AMD EPYC)"}, {"method": "r²SCANh", "program": "our DFT code", "values": {"volume": 16.17, "a": 7.319, "c": 12.551}, "minus_measured": {"volume": 0.14, "a": -0.009, "c": 0.143}, "volume_above_measured_percent": 0.9, "vCPU_hours": 1.6, "longest_run": "Our DFT code, r²SCANh single point with band energies (36 atoms, 18 k-points, bands at 1 k-point): 2.1 min on 16 vCPUs (Intel Xeon)"}]}, "without_a_value": [{"methods": ["OFR2 in VASP"], "why": "Our set-up doesn't run it."}]}